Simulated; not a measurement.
{"formula": "NdAlO3", "space_group": "R-3c", "property": "permittivity and refractive index", "units": {}, "notes": ["A static permittivity can change greatly with temperature where a phonon is soft.", "The starting structure is a calculated one from the Materials Project, with 10 atoms in the primitive cell.", "Our PAW files hold the 4f electrons of Nd in the core, as those of a trivalent ion, so its 4f moments and levels are left out unless a method treats that shell by name.", "A method without structure_from relaxed the crystal itself. Its time sums all of its runs on this crystal, with any search of magnetic orders. A method with structure_from starts from that ground state, whose runs its time leaves out, and so does one with relaxed_again_from, which then relaxes the crystal by its own method. Runs on elements and free atoms, which many crystals share, are mostly left out too. Machines differ, so like runs' times can differ severalfold. K-points are counted before symmetry."], "measured": [{"quantity": "static permittivity", "value": 21.9, "conditions": "at 5 MHz, by dielectric measurements, on a ceramic of about 97% density", "source": "from a paper on the web site osti.gov"}], "calculated": {"the local density approximation": [{"method": "LDA", "program": "our DFT code", "structure_from": "LDA", "calculation": "the dielectric response", "values": {"static permittivity": 22.8}, "details": {"static permittivity": "a mean over directions, with 19.3 along a and 29.6 along c of the calculated R-3c cell"}, "minus_measured": {"static permittivity": 0.9}, "vCPU_hours": 0.086, "longest_run": "Our DFT code, LDA DFPT Γ-point phonons, permittivity and Born charges with their ground state (10 atoms, 108 k-points, 144-point k-mesh for the field's response in a reduced basis): 77 s on 4 vCPUs (AMD EPYC)"}], "GGAs": [{"method": "BLYP", "program": "our DFT code", "structure_from": "BLYP", "calculation": "the dielectric response", "values": {"static permittivity": 30.4}, "details": {"static permittivity": "a mean over directions, with 22.9 along a and 45.5 along c of the calculated R-3c cell"}, "minus_measured": {"static permittivity": 8.5}, "vCPU_hours": 0.092, "longest_run": "Our DFT code, BLYP DFPT Γ-point phonons, permittivity and Born charges with their ground state (10 atoms, 108 k-points, 144-point k-mesh for the field's response in a reduced basis): 83 s on 4 vCPUs (AMD EPYC)"}, {"method": "PBE", "program": "our DFT code", "structure_from": "PBE", "calculation": "the dielectric response", "values": {"static permittivity": 27.3}, "details": {"static permittivity": "a mean over directions, with 21.6 along a and 38.6 along c of the calculated R-3c cell"}, "minus_measured": {"static permittivity": 5.4}, "vCPU_hours": 0.097, "longest_run": "Our DFT code, PBE DFPT Γ-point phonons, permittivity and Born charges with their ground state (10 atoms, 108 k-points, 144-point k-mesh for the field's response in a reduced basis): 87 s on 4 vCPUs (AMD EPYC)"}, {"method": "PBEsol", "program": "our DFT code", "structure_from": "PBEsol", "calculation": "the dielectric response", "values": {"static permittivity": 24.5}, "details": {"static permittivity": "a mean over directions, with 20.1 along a and 33.2 along c of the calculated R-3c cell"}, "minus_measured": {"static permittivity": 2.6}, "vCPU_hours": 0.086, "longest_run": "Our DFT code, PBEsol DFPT Γ-point phonons, permittivity and Born charges with their ground state (10 atoms, 108 k-points, 144-point k-mesh for the field's response in a reduced basis): 77 s on 4 vCPUs (AMD EPYC)"}, {"method": "revPBE", "program": "our DFT code", "structure_from": "revPBE", "calculation": "the dielectric response", "values": {"static permittivity": 29.8}, "details": {"static permittivity": "a mean over directions, with 22.4 along a and 44.4 along c of the calculated R-3c cell"}, "minus_measured": {"static permittivity": 7.9}, "vCPU_hours": 0.092, "longest_run": "Our DFT code, revPBE DFPT Γ-point phonons, permittivity and Born charges with their ground state (10 atoms, 108 k-points, 144-point k-mesh for the field's response in a reduced basis): 83 s on 4 vCPUs (AMD EPYC)"}, {"method": "RPBE", "program": "our DFT code", "structure_from": "RPBE", "calculation": "the dielectric response", "values": {"static permittivity": 30.8}, "details": {"static permittivity": "a mean over directions, with 22.8 along a and 46.8 along c of the calculated R-3c cell"}, "minus_measured": {"static permittivity": 8.9}, "vCPU_hours": 0.093, "longest_run": "Our DFT code, RPBE DFPT Γ-point phonons, permittivity and Born charges with their ground state (10 atoms, 108 k-points, 144-point k-mesh for the field's response in a reduced basis): 84 s on 4 vCPUs (AMD EPYC)"}], "GGAs with dispersion forces": [{"method": "PBE+D3", "program": "our DFT code", "structure_from": "PBE+D3", "calculation": "the dielectric response", "values": {"static permittivity": 24.5}, "details": {"static permittivity": "a mean over directions, with 20.3 along a and 32.8 along c of the calculated R-3c cell"}, "minus_measured": {"static permittivity": 2.6}, "vCPU_hours": 0.097, "longest_run": "Our DFT code, PBE+D3 DFPT Γ-point phonons, permittivity and Born charges with their ground state (10 atoms, 108 k-points, 144-point k-mesh for the field's response in a reduced basis): 87 s on 4 vCPUs (AMD EPYC)"}, {"method": "revPBE+D3", "program": "our DFT code", "structure_from": "revPBE+D3", "calculation": "the dielectric response", "values": {"static permittivity": 24.0}, "details": {"static permittivity": "a mean over directions, with 20 along a and 32 along c of the calculated R-3c cell"}, "minus_measured": {"static permittivity": 2.1}, "vCPU_hours": 0.09, "longest_run": "Our DFT code, revPBE+D3 DFPT Γ-point phonons, permittivity and Born charges with their ground state (10 atoms, 108 k-points, 144-point k-mesh for the field's response in a reduced basis): 81 s on 4 vCPUs (AMD EPYC)"}], "meta-GGAs": [{"method": "r²SCAN", "program": "our DFT code", "structure_from": "r²SCAN", "calculation": "the dielectric response", "values": {"static permittivity": 23.5}, "details": {"static permittivity": "a mean over directions, with 20 along a and 30.5 along c of the calculated R-3c cell"}, "minus_measured": {"static permittivity": 1.6}, "vCPU_hours": 0.23, "longest_run": "Our DFT code, r²SCAN DFPT Γ-point phonons, permittivity and Born charges with their ground state (10 atoms, 108 k-points, 144-point k-mesh for the field's response in a reduced basis): 51 s on 16 vCPUs (AMD EPYC)"}, {"method": "r²SCAN", "program": "VASP 6.6.1", "structure_from": "r²SCAN", "calculation": "the dielectric response", "notes": ["VASP calculated the response to a field from finite fields, and the vibrations at Γ from displacements in r²SCAN, for the crystal as our DFT code relaxed it."], "values": {"static permittivity": 23.6}, "details": {"static permittivity": "a mean over directions, with 20.1 along a and 30.5 along c of the calculated R-3c cell"}, "minus_measured": {"static permittivity": 1.7}}, {"method": "r²SCAN+D3", "program": "our DFT code", "structure_from": "r²SCAN+D3", "calculation": "the dielectric response", "values": {"static permittivity": 22.5}, "details": {"static permittivity": "a mean over directions, with 19.5 along a and 28.7 along c of the calculated R-3c cell"}, "minus_measured": {"static permittivity": 0.6}, "vCPU_hours": 0.19, "longest_run": "Our DFT code, r²SCAN+D3 DFPT Γ-point phonons, permittivity and Born charges with their ground state (10 atoms, 108 k-points, 144-point k-mesh for the field's response in a reduced basis): 43 s on 16 vCPUs (AMD EPYC)"}, {"method": "r²SCAN+D4", "program": "our DFT code", "structure_from": "r²SCAN+D4", "calculation": "the dielectric response", "values": {"static permittivity": 22.9}, "details": {"static permittivity": "a mean over directions, with 19.6 along a and 29.5 along c of the calculated R-3c cell"}, "minus_measured": {"static permittivity": 1.0}, "vCPU_hours": 0.19, "longest_run": "Our DFT code, r²SCAN DFPT permittivity and Born charges with their ground state (10 atoms, 108 k-points, 144-point k-mesh for the field's response in a reduced basis): 92 s on 4 vCPUs (AMD EPYC)"}, {"method": "r²SCAN+rVV10", "program": "our DFT code", "structure_from": "r²SCAN+rVV10", "calculation": "the dielectric response", "values": {"static permittivity": 22.4}, "details": {"static permittivity": "a mean over directions, with 19.4 along a and 28.4 along c of the calculated R-3c cell"}, "minus_measured": {"static permittivity": 0.5}, "vCPU_hours": 1.1, "longest_run": "Our DFT code, r²SCAN+rVV10 finite-difference Γ-point phonons with their ground state (10 atoms, 108 k-points): 3.9 min on 16 vCPUs (Intel Xeon)"}], "hybrid functionals": [{"method": "B3LYP", "program": "our DFT code", "structure_from": "B3LYP", "calculation": "the dielectric response", "values": {"static permittivity": 26.2}, "details": {"static permittivity": "a mean over directions, with 20.7 along a and 37 along c of the calculated R-3c cell"}, "minus_measured": {"static permittivity": 4.3}, "vCPU_hours": 1.8, "longest_run": "Our DFT code, B3LYP DFPT Γ-point phonons with their ground state (10 atoms, 108 k-points): 4.5 min on 16 vCPUs (AMD EPYC)"}, {"method": "HSE06", "program": "our DFT code", "structure_from": "HSE06", "calculation": "the dielectric response", "values": {"static permittivity": 23.9}, "details": {"static permittivity": "a mean over directions, with 19.5 along a and 32.6 along c of the calculated R-3c cell"}, "minus_measured": {"static permittivity": 2.0}, "vCPU_hours": 2.5, "longest_run": "Our DFT code, HSE06 DFPT Γ-point phonons with their ground state (10 atoms, 108 k-points): 4.8 min on 16 vCPUs (AMD EPYC)"}, {"method": "HSE06+D3", "program": "our DFT code", "structure_from": "HSE06+D3", "calculation": "the dielectric response", "values": {"static permittivity": 21.2}, "details": {"static permittivity": "a mean over directions, with 18.2 along a and 27.2 along c of the calculated R-3c cell"}, "minus_measured": {"static permittivity": -0.7}, "vCPU_hours": 3.3, "longest_run": "Our DFT code, HSE06+D3 DFPT Γ-point phonons with their ground state (10 atoms, 108 k-points): 10 min on 16 vCPUs (AMD EPYC)"}, {"method": "HSEsol", "program": "our DFT code", "structure_from": "HSEsol", "calculation": "the dielectric response", "values": {"static permittivity": 22.2}, "details": {"static permittivity": "a mean over directions, with 18.6 along a and 29.3 along c of the calculated R-3c cell"}, "minus_measured": {"static permittivity": 0.3}, "vCPU_hours": 3.2, "longest_run": "Our DFT code, HSEsol DFPT permittivity and Born charges with their ground state (10 atoms, 3×3×3 k-mesh, 4×4×4 k-mesh for the field's response in a reduced basis, 3×3×3 k-mesh for the exact exchange in that response): 6.0 min on 16 vCPUs (Intel Xeon)"}, {"method": "PBE0", "program": "our DFT code", "structure_from": "PBE0", "calculation": "the dielectric response", "values": {"static permittivity": 23.6}, "details": {"static permittivity": "a mean over directions, with 19.5 along a and 32 along c of the calculated R-3c cell"}, "minus_measured": {"static permittivity": 1.7}, "vCPU_hours": 2.3, "longest_run": "Our DFT code, PBE0 DFPT Γ-point phonons with their ground state (10 atoms, 108 k-points): 5.7 min on 16 vCPUs (AMD EPYC)"}, {"method": "r²SCAN0", "program": "our DFT code", "structure_from": "r²SCAN0", "calculation": "the dielectric response", "values": {"static permittivity": 21.7}, "details": {"static permittivity": "a mean over directions, with 18.7 along a and 27.7 along c of the calculated R-3c cell"}, "minus_measured": {"static permittivity": -0.2}, "vCPU_hours": 2.2, "longest_run": "Our DFT code, r²SCAN0 DFPT Γ-point phonons with their ground state (10 atoms, 108 k-points): 4.6 min on 16 vCPUs (AMD EPYC)"}, {"method": "r²SCANh", "program": "our DFT code", "structure_from": "r²SCANh", "calculation": "the dielectric response", "values": {"static permittivity": 22.6}, "details": {"static permittivity": "a mean over directions, with 19.3 along a and 29.2 along c of the calculated R-3c cell"}, "minus_measured": {"static permittivity": 0.7}, "vCPU_hours": 3.2, "longest_run": "Our DFT code, r²SCANh DFPT permittivity and Born charges with their ground state (10 atoms, 108 k-points): 5.6 min on 16 vCPUs (AMD EPYC)"}]}}